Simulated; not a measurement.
{"formula": "OsO2", "space_group": "P4_2/mnm", "property": "magnetic order and moments", "units": {}, "notes": ["The measured volume is a single paper's, mostly at room temperature, and other papers' can differ from it by 1 or 2%.", "The starting structure is a measured one from the Crystallography Open Database, with 6 atoms in the primitive cell.", "Each ground state has the lowest of a few collinear magnetic orders, which needn't be the real crystal's.", "A method without structure_from relaxed the crystal itself. Its time sums all of its runs on this crystal, with any search of magnetic orders. A method with structure_from starts from that ground state, whose runs its time leaves out, and so does one with relaxed_again_from, which then relaxes the crystal by its own method. Runs on elements and free atoms, which many crystals share, are mostly left out too. Machines differ, so like runs' times can differ severalfold. K-points are counted before symmetry."], "measured": [{"quantity": "magnetic order", "value": "none", "conditions": "by magnetisation measurements, on a single crystal", "source": "Zhao et al., arXiv:2603.07008, 2026"}], "calculated": {"the local density approximation": [{"method": "LDA, among collinear orders", "program": "our DFT code", "values": {"magnetic order": "none"}, "volume_above_measured_percent": -4.2, "vCPU_hours": 0.076, "longest_run": "Our DFT code, LDA single point (12 atoms, 160 k-points, spin-polarised, light settings): 7 s on 4 vCPUs (AMD EPYC)"}], "GGAs": [{"method": "AM05, among collinear orders", "program": "VASP 6.6.1", "values": {"magnetic order": "none"}, "volume_above_measured_percent": -2.0}, {"method": "BLYP, among collinear orders", "program": "our DFT code", "values": {"magnetic order": "none"}, "volume_above_measured_percent": 4.7, "vCPU_hours": 0.081, "longest_run": "Our DFT code, BLYP single point (12 atoms, 160 k-points, spin-polarised, light settings): 8 s on 4 vCPUs (AMD EPYC)"}, {"method": "PBE, among collinear orders", "program": "VASP 6.6.1", "values": {"magnetic order": "none"}, "volume_above_measured_percent": 1.4}, {"method": "PBE, among collinear orders", "program": "our DFT code", "values": {"magnetic order": "none"}, "volume_above_measured_percent": 1.1, "vCPU_hours": 0.077, "longest_run": "Our DFT code, PBE single point (12 atoms, 160 k-points, spin-polarised, light settings): 8 s on 4 vCPUs (AMD EPYC)"}, {"method": "PBEsol, among collinear orders", "program": "our DFT code", "values": {"magnetic order": "none"}, "volume_above_measured_percent": -2.1, "vCPU_hours": 0.078, "longest_run": "Our DFT code, PBEsol single point (12 atoms, 192 k-points, spin-polarised, light settings): 7 s on 4 vCPUs (AMD EPYC)"}, {"method": "PBEsol, among collinear orders", "program": "VASP 6.6.1", "values": {"magnetic order": "none"}, "volume_above_measured_percent": -1.9}, {"method": "revPBE, among collinear orders", "program": "our DFT code", "values": {"magnetic order": "none"}, "volume_above_measured_percent": 2.4, "vCPU_hours": 0.08, "longest_run": "Our DFT code, revPBE single point (12 atoms, 160 k-points, spin-polarised, light settings): 8 s on 4 vCPUs (AMD EPYC)"}, {"method": "RPBE, among collinear orders", "program": "our DFT code", "values": {"magnetic order": "none"}, "volume_above_measured_percent": 3.0, "vCPU_hours": 0.083, "longest_run": "Our DFT code, RPBE single point (12 atoms, 160 k-points, spin-polarised, light settings): 9 s on 4 vCPUs (AMD EPYC)"}], "GGAs with dispersion forces": [{"method": "BEEF-vdW, among collinear orders", "program": "VASP 6.6.1", "values": {"magnetic order": "none"}, "volume_above_measured_percent": 2.6}, {"method": "optB86b-vdW, among collinear orders", "program": "VASP 6.6.1", "values": {"magnetic order": "none"}, "volume_above_measured_percent": -0.2}, {"method": "optB88-vdW, among collinear orders", "program": "VASP 6.6.1", "values": {"magnetic order": "none"}, "volume_above_measured_percent": 1.1}, {"method": "PBE+D3, among collinear orders", "program": "our DFT code", "values": {"magnetic order": "none"}, "volume_above_measured_percent": -0.2, "vCPU_hours": 0.078, "longest_run": "Our DFT code, PBE+D3 relaxation (6 atoms, 588 k-points, 6 steps): 7 s on 4 vCPUs (AMD EPYC)"}, {"method": "rev-vdW-DF2, among collinear orders", "program": "VASP 6.6.1", "values": {"magnetic order": "none"}, "volume_above_measured_percent": 0.0}, {"method": "revPBE+D3, among collinear orders", "program": "our DFT code", "values": {"magnetic order": "none"}, "volume_above_measured_percent": -0.1, "vCPU_hours": 0.081, "longest_run": "Our DFT code, revPBE+D3 single point (12 atoms, 160 k-points, spin-polarised, light settings): 8 s on 4 vCPUs (AMD EPYC)"}, {"method": "rVV10, among collinear orders", "program": "VASP 6.6.1", "values": {"magnetic order": "none"}, "volume_above_measured_percent": 3.6}, {"method": "vdW-DF-cx, among collinear orders", "program": "VASP 6.6.1", "values": {"magnetic order": "none"}, "volume_above_measured_percent": -1.1}, {"method": "vdW-DF2, among collinear orders", "program": "VASP 6.6.1", "values": {"magnetic order": "none"}, "volume_above_measured_percent": 7.7}, {"method": "vdW-DF3-opt2, among collinear orders", "program": "VASP 6.6.1", "values": {"magnetic order": "none"}, "volume_above_measured_percent": -0.3}], "meta-GGAs": [{"method": "LAK, among collinear orders", "program": "VASP 6.6.1", "values": {"magnetic order": "antiferromagnetic"}, "volume_above_measured_percent": 4.1}, {"method": "MS2, among collinear orders", "program": "VASP 6.6.1", "values": {"magnetic order": "none"}, "volume_above_measured_percent": -1.4}, {"method": "revTPSS, among collinear orders", "program": "VASP 6.6.1", "values": {"magnetic order": "none"}, "volume_above_measured_percent": -0.3}, {"method": "r²SCAN+D3, among collinear orders", "program": "our DFT code", "values": {"magnetic order": "none"}, "volume_above_measured_percent": -1.7, "vCPU_hours": 0.17, "longest_run": "Our DFT code, r²SCAN+D3 single point (12 atoms, 192 k-points, spin-polarised, light settings): 11 s on 4 vCPUs (AMD EPYC)"}, {"method": "r²SCAN+D4, among collinear orders", "program": "our DFT code", "values": {"magnetic order": "none"}, "volume_above_measured_percent": -1.6, "vCPU_hours": 0.19, "longest_run": "Our DFT code, r²SCAN+D4 single point (12 atoms, 160 k-points, spin-polarised, light settings): 11 s on 4 vCPUs (AMD EPYC)"}, {"method": "r²SCAN+rVV10, among collinear orders", "program": "our DFT code", "values": {"magnetic order": "none"}, "volume_above_measured_percent": -1.9, "vCPU_hours": 0.24, "longest_run": "Our DFT code, r²SCAN+rVV10 single point (12 atoms, 192 k-points, spin-polarised, light settings): 13 s on 16 vCPUs (Intel Xeon)"}, {"method": "r²SCAN, among collinear orders", "program": "our DFT code", "values": {"magnetic order": "none"}, "volume_above_measured_percent": -1.2, "vCPU_hours": 0.2, "longest_run": "Our DFT code, r²SCAN single point with band energies (6 atoms, 686 k-points, bands at 312 k-points): 16 s on 4 vCPUs (Intel Xeon Platinum 8259CL)"}, {"method": "r²SCAN, among collinear orders", "program": "VASP 6.6.1", "notes": ["The ground state's runs didn't search the filling of the open d or f shell, so a state of lower energy, perhaps with a gap, may have been missed."], "values": {"magnetic order": "antiferromagnetic"}, "volume_above_measured_percent": -0.4}, {"method": "SCAN, among collinear orders", "program": "VASP 6.6.1", "qualified_as": {"magnetic order": "undecided"}, "notes": ["The ground state's runs didn't search the filling of the open d or f shell, so a state of lower energy, perhaps with a gap, may have been missed."], "values": {"magnetic order": "antiferromagnetic"}, "volume_above_measured_percent": -1.4}], "hybrid functionals": [{"method": "B3LYP, among a few collinear orders from r²SCAN's search", "program": "our DFT code", "qualified_as": {"magnetic order": "its energy against the other sort of order wasn't established"}, "values": {"magnetic order": "antiferromagnetic"}, "volume_above_measured_percent": 2.8, "vCPU_hours": 8.7, "longest_run": "Our DFT code, B3LYP single point with band energies (6 atoms, 250 k-points, bands at 17 k-points, spin-polarised): 4.1 min on 16 vCPUs (Intel Xeon)"}, {"method": "HSE06+D3, among a few collinear orders from r²SCAN's search", "program": "our DFT code", "qualified_as": {"magnetic order": "its energy against the other sort of order wasn't established"}, "values": {"magnetic order": "antiferromagnetic"}, "volume_above_measured_percent": -1.7, "vCPU_hours": 2.9, "longest_run": "Our DFT code, HSE06+D3 relaxation (6 atoms, 250 k-points, spin-polarised, 4 steps): 2.2 min on 16 vCPUs (AMD EPYC)"}, {"method": "HSE06, among a few collinear orders from r²SCAN's search", "program": "our DFT code", "qualified_as": {"magnetic order": "its energy against the other sort of order wasn't established"}, "values": {"magnetic order": "antiferromagnetic"}, "volume_above_measured_percent": -0.4, "vCPU_hours": 3.5, "longest_run": "Our DFT code, HSE06 single point (6 atoms, 250 k-points, spin-polarised): 3.4 min on 16 vCPUs (Intel Xeon)"}, {"method": "HSE06, among a few collinear orders from r²SCAN's search", "program": "VASP 6.6.1", "qualified_as": {"magnetic order": "its energy against the other sort of order wasn't established"}, "values": {"magnetic order": "antiferromagnetic"}, "volume_above_measured_percent": -0.3}, {"method": "HSEsol, among a few collinear orders from r²SCAN's search", "program": "our DFT code", "qualified_as": {"magnetic order": "its energy against the other sort of order wasn't established"}, "values": {"magnetic order": "antiferromagnetic"}, "volume_above_measured_percent": -2.4, "vCPU_hours": 4.0, "longest_run": "Our DFT code, HSEsol single point (6 atoms, 250 k-points, spin-polarised): 2.9 min on 16 vCPUs (Intel Xeon)"}, {"method": "PBE0, among a few collinear orders from r²SCAN's search", "program": "our DFT code", "qualified_as": {"magnetic order": "its energy against the other sort of order wasn't established"}, "values": {"magnetic order": "antiferromagnetic"}, "volume_above_measured_percent": -0.3, "vCPU_hours": 4.6, "longest_run": "Our DFT code, PBE0 relaxation (6 atoms, 250 k-points, spin-polarised, 5 steps): 4.9 min on 16 vCPUs (AMD EPYC)"}, {"method": "r²SCAN0, among a few collinear orders from r²SCAN's search", "program": "our DFT code", "qualified_as": {"magnetic order": "its energy against the other sort of order wasn't established"}, "values": {"magnetic order": "antiferromagnetic"}, "volume_above_measured_percent": -1.0, "vCPU_hours": 3.7, "longest_run": "Our DFT code, r²SCAN0 single point (6 atoms, 250 k-points, spin-polarised): 3.5 min on 16 vCPUs (Intel Xeon)"}, {"method": "r²SCANh, among a few collinear orders from r²SCAN's search", "program": "our DFT code", "qualified_as": {"magnetic order": "its energy against the other sort of order wasn't established"}, "values": {"magnetic order": "antiferromagnetic"}, "volume_above_measured_percent": -0.2, "vCPU_hours": 6.9, "longest_run": "Our DFT code, r²SCANh relaxation (6 atoms, 250 k-points, spin-polarised, 4 steps): 3.3 min on 16 vCPUs (Intel Xeon)"}]}, "without_a_value": [{"methods": ["r²SCAN in ABINIT"]}, {"methods": ["r²SCAN-L in VASP"], "why": "Our set-up doesn't run it."}, {"methods": ["OFR2 in VASP"], "why": "Our set-up doesn't run it."}]}